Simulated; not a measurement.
{"formula": "Ag3CuS2", "space_group": "I4_1/amd", "property": "cell", "units": {"volume": "Å³ per atom", "a": "Å", "c": "Å"}, "notes": ["The measured volume is a single paper's, mostly at room temperature, and other papers' can differ from it by 1 or 2%.", "A calculated cell leaves out zero-point and thermal expansion, unless its method names them.", "The starting structure is a measured one from the Crystallography Open Database, with 24 atoms in the primitive cell.", "A method without structure_from relaxed the crystal itself. Its time sums all of its runs on this crystal, with any search of magnetic orders. A method with structure_from starts from that ground state, whose runs its time leaves out, and so does one with relaxed_again_from, which then relaxes the crystal by its own method. Runs on elements and free atoms, which many crystals share, are mostly left out too. Machines differ, so like runs' times can differ severalfold. K-points are counted before symmetry."], "measured": [{"quantity": "volume", "value": 18.42, "conditions": "at an unlisted temperature", "source": "Baker et al., Australian Journal of Chemistry, 1992; COD 9012598"}, {"quantity": "a", "value": 8.671, "conditions": "at an unlisted temperature", "source": "Baker et al., Australian Journal of Chemistry, 1992; COD 9012598"}, {"quantity": "c", "value": 11.757, "conditions": "at an unlisted temperature", "source": "Baker et al., Australian Journal of Chemistry, 1992; COD 9012598"}], "calculated": {"the local density approximation": [{"method": "LDA", "program": "our DFT code", "values": {"volume": 16.41, "a": 7.932, "c": 12.522}, "minus_measured": {"volume": -2.01, "a": -0.739, "c": 0.765}, "volume_above_measured_percent": -10.9, "vCPU_hours": 0.53, "longest_run": "Our DFT code, LDA single point with band energies (24 atoms, 5×5×5 k-mesh, bands at 202 k-points): 32 s on 16 vCPUs (AMD EPYC)"}], "GGAs": [{"method": "AM05", "program": "VASP 6.6.1", "values": {"volume": 17.45, "a": 8.398, "c": 11.876}, "minus_measured": {"volume": -0.97, "a": -0.273, "c": 0.119}, "volume_above_measured_percent": -5.3}, {"method": "BLYP", "program": "our DFT code", "caution": "Some of these results are doubtful; see the notes after them.", "values": {"volume": 23.3, "a": 10.054, "c": 11.065}, "minus_measured": {"volume": 4.88, "a": 1.383, "c": -0.692}, "volume_above_measured_percent": 26.5, "vCPU_hours": 0.35, "longest_run": "Our DFT code, BLYP relaxation (24 atoms, 32 k-points, 2 steps): 37 s on 4 vCPUs (Intel Xeon)", "notes_on_the_results": {"notes": ["Its relaxation moved far from the starting structure, so its bonding may differ from the real crystal's."]}}, {"method": "PBE", "program": "VASP 6.6.1", "values": {"volume": 19.26, "a": 8.909, "c": 11.647}, "minus_measured": {"volume": 0.84, "a": 0.238, "c": -0.11}, "volume_above_measured_percent": 4.6}, {"method": "PBE", "program": "our DFT code", "values": {"volume": 19.25, "a": 8.905, "c": 11.651}, "minus_measured": {"volume": 0.83, "a": 0.234, "c": -0.106}, "volume_above_measured_percent": 4.5, "vCPU_hours": 0.26, "longest_run": "Our DFT code, PBE single point (24 atoms, 128 k-points): 44 s on 4 vCPUs (Intel Xeon)"}, {"method": "PBEsol", "program": "our DFT code", "values": {"volume": 17.11, "a": 8.182, "c": 12.265}, "minus_measured": {"volume": -1.31, "a": -0.489, "c": 0.508}, "volume_above_measured_percent": -7.1, "vCPU_hours": 0.59, "longest_run": "Our DFT code, PBEsol single point (24 atoms, 6×6×6 k-mesh): 77 s on 4 vCPUs (Intel Xeon)"}, {"method": "PBEsol", "program": "VASP 6.6.1", "values": {"volume": 17.1, "a": 8.168, "c": 12.303}, "minus_measured": {"volume": -1.32, "a": -0.503, "c": 0.546}, "volume_above_measured_percent": -7.1}, {"method": "revPBE", "program": "our DFT code", "values": {"volume": 20.72, "a": 9.32, "c": 11.453}, "minus_measured": {"volume": 2.3, "a": 0.649, "c": -0.304}, "volume_above_measured_percent": 12.5, "vCPU_hours": 0.29, "longest_run": "Our DFT code, revPBE single point (24 atoms, 128 k-points): 53 s on 4 vCPUs (Intel Xeon)"}, {"method": "RPBE", "program": "our DFT code", "values": {"volume": 21.4, "a": 9.487, "c": 11.412}, "minus_measured": {"volume": 2.98, "a": 0.816, "c": -0.345}, "volume_above_measured_percent": 16.2, "vCPU_hours": 0.29, "longest_run": "Our DFT code, RPBE single point (24 atoms, 128 k-points): 60 s on 4 vCPUs (Intel Xeon)"}], "GGAs with dispersion forces": [{"method": "BEEF-vdW", "program": "VASP 6.6.1", "values": {"volume": 20.1, "a": 9.026, "c": 11.84}, "minus_measured": {"volume": 1.68, "a": 0.355, "c": 0.083}, "volume_above_measured_percent": 9.1}, {"method": "optB86b-vdW", "program": "VASP 6.6.1", "values": {"volume": 17.74, "a": 8.276, "c": 12.429}, "minus_measured": {"volume": -0.68, "a": -0.395, "c": 0.672}, "volume_above_measured_percent": -3.7}, {"method": "optB88-vdW", "program": "VASP 6.6.1", "values": {"volume": 18.6, "a": 8.591, "c": 12.1}, "minus_measured": {"volume": 0.18, "a": -0.08, "c": 0.343}, "volume_above_measured_percent": 1.0}, {"method": "PBE+D3", "program": "our DFT code", "values": {"volume": 17.25, "a": 8.124, "c": 12.547}, "minus_measured": {"volume": -1.17, "a": -0.547, "c": 0.79}, "volume_above_measured_percent": -6.3, "vCPU_hours": 0.5, "longest_run": "Our DFT code, PBE+D3 single point (24 atoms, 6×6×6 k-mesh): 66 s on 4 vCPUs (Intel Xeon)"}, {"method": "rev-vdW-DF2", "program": "VASP 6.6.1", "values": {"volume": 17.9, "a": 8.352, "c": 12.316}, "minus_measured": {"volume": -0.52, "a": -0.319, "c": 0.559}, "volume_above_measured_percent": -2.8}, {"method": "revPBE+D3", "program": "our DFT code", "values": {"volume": 16.81, "a": 8.028, "c": 12.517}, "minus_measured": {"volume": -1.61, "a": -0.643, "c": 0.76}, "volume_above_measured_percent": -8.7, "vCPU_hours": 0.52, "longest_run": "Our DFT code, revPBE+D3 single point (24 atoms, 6×6×6 k-mesh): 77 s on 4 vCPUs (Intel Xeon)"}, {"method": "rVV10", "program": "VASP 6.6.1", "values": {"volume": 19.02, "a": 8.646, "c": 12.215}, "minus_measured": {"volume": 0.6, "a": -0.025, "c": 0.458}, "volume_above_measured_percent": 3.3}, {"method": "vdW-DF-cx", "program": "VASP 6.6.1", "values": {"volume": 17.29, "a": 8.135, "c": 12.536}, "minus_measured": {"volume": -1.13, "a": -0.536, "c": 0.779}, "volume_above_measured_percent": -6.1}, {"method": "vdW-DF2", "program": "VASP 6.6.1", "values": {"volume": 23.09, "a": 9.834, "c": 11.459}, "minus_measured": {"volume": 4.67, "a": 1.163, "c": -0.298}, "volume_above_measured_percent": 25.4}, {"method": "vdW-DF3-opt2", "program": "VASP 6.6.1", "values": {"volume": 17.72, "a": 8.277, "c": 12.419}, "minus_measured": {"volume": -0.7, "a": -0.394, "c": 0.662}, "volume_above_measured_percent": -3.8}], "meta-GGAs": [{"method": "LAK", "program": "VASP 6.6.1", "values": {"volume": 20.53, "a": 9.09, "c": 11.928}, "minus_measured": {"volume": 2.11, "a": 0.419, "c": 0.171}, "volume_above_measured_percent": 11.5}, {"method": "MS2", "program": "VASP 6.6.1", "values": {"volume": 17.57, "a": 8.256, "c": 12.376}, "minus_measured": {"volume": -0.85, "a": -0.415, "c": 0.619}, "volume_above_measured_percent": -4.6}, {"method": "OFR2", "program": "VASP 6.6.1", "values": {"volume": 17.67, "a": 8.379, "c": 12.08}, "minus_measured": {"volume": -0.75, "a": -0.292, "c": 0.323}, "volume_above_measured_percent": -4.1}, {"method": "revTPSS", "program": "VASP 6.6.1", "values": {"volume": 17.25, "a": 8.101, "c": 12.615}, "minus_measured": {"volume": -1.17, "a": -0.57, "c": 0.858}, "volume_above_measured_percent": -6.3}, {"method": "r²SCAN", "program": "our DFT code", "values": {"volume": 18.32, "a": 8.537, "c": 12.064}, "minus_measured": {"volume": -0.1, "a": -0.134, "c": 0.307}, "volume_above_measured_percent": -0.5, "vCPU_hours": 0.36, "longest_run": "Our DFT code, r²SCAN single point (24 atoms, 128 k-points): 37 s on 4 vCPUs (AMD EPYC)"}, {"method": "r²SCAN", "program": "VASP 6.6.1", "values": {"volume": 18.38, "a": 8.579, "c": 11.99}, "minus_measured": {"volume": -0.04, "a": -0.092, "c": 0.233}, "volume_above_measured_percent": -0.2}, {"method": "r²SCAN", "program": "ABINIT 10.8.3", "values": {"volume": 18.39, "a": 8.579, "c": 11.994}, "minus_measured": {"volume": -0.03, "a": -0.092, "c": 0.237}, "volume_above_measured_percent": -0.1}, {"method": "r²SCAN+D3", "program": "our DFT code", "values": {"volume": 17.51, "a": 8.133, "c": 12.705}, "minus_measured": {"volume": -0.91, "a": -0.538, "c": 0.948}, "volume_above_measured_percent": -4.9, "vCPU_hours": 0.34, "longest_run": "Our DFT code, r²SCAN+D3 single point (24 atoms, 128 k-points): 63 s on 4 vCPUs (Intel Xeon)"}, {"method": "r²SCAN+D4", "program": "our DFT code", "values": {"volume": 17.69, "a": 8.226, "c": 12.549}, "minus_measured": {"volume": -0.73, "a": -0.445, "c": 0.792}, "volume_above_measured_percent": -3.9, "vCPU_hours": 0.33, "longest_run": "Our DFT code, r²SCAN+D4 single point (24 atoms, 128 k-points): 74 s on 4 vCPUs (Intel Xeon)"}, {"method": "r²SCAN+rVV10", "program": "our DFT code", "values": {"volume": 17.61, "a": 8.148, "c": 12.733}, "minus_measured": {"volume": -0.81, "a": -0.523, "c": 0.976}, "volume_above_measured_percent": -4.4, "vCPU_hours": 0.31, "longest_run": "Our DFT code, r²SCAN+rVV10 single point (24 atoms, 3×3×3 k-mesh, spin-polarised, light settings): 25 s on 4 vCPUs (Intel Xeon)"}, {"method": "r²SCAN-L", "program": "VASP 6.6.1", "values": {"volume": 18.77, "a": 8.655, "c": 12.027}, "minus_measured": {"volume": 0.35, "a": -0.016, "c": 0.27}, "volume_above_measured_percent": 1.9}, {"method": "SCAN", "program": "VASP 6.6.1", "values": {"volume": 18.15, "a": 8.531, "c": 11.971}, "minus_measured": {"volume": -0.27, "a": -0.14, "c": 0.214}, "volume_above_measured_percent": -1.4}], "hybrid functionals": [{"method": "B3LYP", "program": "our DFT code", "values": {"volume": 22.17, "a": 9.747, "c": 11.202}, "minus_measured": {"volume": 3.75, "a": 1.076, "c": -0.555}, "volume_above_measured_percent": 20.4, "vCPU_hours": 7.5, "longest_run": "Our DFT code, B3LYP single point (24 atoms, 3×3×3 k-mesh, spin-polarised): 5.7 min on 32 vCPUs (Intel Xeon)"}, {"method": "HSE06", "program": "our DFT code", "values": {"volume": 19.27, "a": 8.937, "c": 11.579}, "minus_measured": {"volume": 0.85, "a": 0.266, "c": -0.178}, "volume_above_measured_percent": 4.6, "vCPU_hours": 6.4, "longest_run": "Our DFT code, HSE06 single point (24 atoms, 3×3×3 k-mesh, spin-polarised): 3.2 min on 32 vCPUs (AMD EPYC)"}, {"method": "HSE06+D3", "program": "our DFT code", "values": {"volume": 17.01, "a": 8.095, "c": 12.46}, "minus_measured": {"volume": -1.41, "a": -0.576, "c": 0.703}, "volume_above_measured_percent": -7.6, "vCPU_hours": 5.1, "longest_run": "Our DFT code, HSE06 single point with band energies (24 atoms, 75 k-points, bands at 3 k-points): 2.2 min on 32 vCPUs (Intel Xeon)"}, {"method": "HSEsol", "program": "our DFT code", "values": {"volume": 17.71, "a": 8.474, "c": 11.84}, "minus_measured": {"volume": -0.71, "a": -0.197, "c": 0.083}, "volume_above_measured_percent": -3.8, "vCPU_hours": 13, "longest_run": "Our DFT code, HSEsol relaxation (24 atoms, 3×3×3 k-mesh, 7 steps): 12 min on 32 vCPUs (Intel Xeon)"}, {"method": "PBE0", "program": "our DFT code", "values": {"volume": 19.19, "a": 8.908, "c": 11.605}, "minus_measured": {"volume": 0.77, "a": 0.237, "c": -0.152}, "volume_above_measured_percent": 4.2, "vCPU_hours": 4.4, "longest_run": "Our DFT code, PBE0 single point (24 atoms, 3×3×3 k-mesh, spin-polarised): 2.0 min on 32 vCPUs (AMD EPYC)"}, {"method": "r²SCAN0", "program": "our DFT code", "values": {"volume": 18.7, "a": 8.721, "c": 11.8}, "minus_measured": {"volume": 0.28, "a": 0.05, "c": 0.043}, "volume_above_measured_percent": 1.5, "vCPU_hours": 6.2, "longest_run": "Our DFT code, r²SCAN0 single point (24 atoms, 3×3×3 k-mesh, spin-polarised): 3.6 min on 32 vCPUs (Intel Xeon)"}, {"method": "r²SCANh", "program": "our DFT code", "values": {"volume": 18.52, "a": 8.648, "c": 11.89}, "minus_measured": {"volume": 0.1, "a": -0.023, "c": 0.133}, "volume_above_measured_percent": 0.6, "vCPU_hours": 3.6, "longest_run": "Our DFT code, r²SCANh single point (24 atoms, 75 k-points): 1.9 min on 16 vCPUs (Intel Xeon)"}]}}